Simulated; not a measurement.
{"formula": "Li3N", "space_group": "P6/mmm", "property": "sound and Debye temperature", "units": {"Debye temperature": "K"}, "notes": ["The starting structure is a measured one from the Crystallography Open Database, with 4 atoms in the primitive cell.", "A method without structure_from relaxed the crystal itself. Its time sums all of its runs on this crystal, with any search of magnetic orders. A method with structure_from starts from that ground state, whose runs its time leaves out, and so does one with relaxed_again_from, which then relaxes the crystal by its own method. Runs on elements and free atoms, which many crystals share, are mostly left out too. Machines differ, so like runs' times can differ severalfold. K-points are counted before symmetry."], "measured": [{"quantity": "Debye temperature", "value": 670, "conditions": "from the low-temperature heat capacity, on a single crystal", "source": "Fix et al., arXiv:1712.07953, 2017"}], "calculated": {"hybrid functionals": [{"method": "B3LYP, from the polycrystal's moduli", "program": "dft", "structure_from": "B3LYP", "calculation": "small strains in a hybrid", "notes": ["The DFT code strained the relaxed crystal in B3LYP. Its stresses are corrected for a coarse k-mesh by runs of r²SCAN."], "values": {"Debye temperature": 784}, "minus_measured": {"Debye temperature": 114}, "vCPU_hours": 0.49, "longest_run": "B3LYP relaxation in a fixed cell for the elastic constants (4 atoms, 5×5×5 k-mesh, 9 steps): 52 s on 16 vCPUs (AMD EPYC)"}, {"method": "r²SCANh, from the polycrystal's moduli", "program": "dft", "structure_from": "r²SCANh", "calculation": "small strains in a hybrid", "notes": ["The DFT code strained the relaxed crystal in r²SCANh. Its stresses are corrected for a coarse k-mesh by runs of r²SCAN."], "values": {"Debye temperature": 768}, "minus_measured": {"Debye temperature": 98}, "vCPU_hours": 0.54, "longest_run": "r²SCANh relaxation in a fixed cell for the elastic constants (4 atoms, 135 k-points, 6 steps): 50 s on 16 vCPUs (AMD EPYC)"}]}, "without_a_value": [{"methods": ["small strains in HSE06, on HSE06"], "why": "It ran, and gave no value of this that we count. Its report says: There are no elastic constants in HSE06. A strained cell's energy doesn't fit a stress that is linear in the strain, as happens near an instability. That was in r²SCAN at the hybrid's lattice, where the cells are first relaxed, so none was run in the hybrid."}, {"methods": ["small strains in HSE06, on HSE06+D3"], "why": "It ran, and gave no value of this that we count. Its report says: There are no elastic constants in HSE06+D3. The strained cells are first relaxed in r²SCAN+rVV10, from the hybrid's structure. There a strain of about 1% moves atoms by up to 0.19 Å, too far for the stresses to be taken as linear in it. So in that functional, and at that lattice, the crystal is very soft along that motion, or unstable."}, {"methods": ["small strains in a hybrid, on HSEsol"], "why": "It ran, and gave no value of this that we count. Its report says: There are no elastic constants in HSEsol. A strained cell's energy doesn't fit a stress that is linear in the strain, as happens near an instability. That was in r²SCAN at the hybrid's lattice, where the cells are first relaxed, so none was run in the hybrid."}, {"methods": ["small strains in a hybrid, on PBE0"], "why": "It ran, and gave no value of this that we count. Its report says: There are no elastic constants in PBE0. A strained cell's energy doesn't fit a stress that is linear in the strain, as happens near an instability. That was in r²SCAN at the hybrid's lattice, where the cells are first relaxed, so none was run in the hybrid."}, {"methods": ["small strains in a hybrid, on r²SCAN0"], "why": "It ran, and gave no value of this that we count. Its report says: There are no elastic constants in r²SCAN0. A strained cell's energy doesn't fit a stress that is linear in the strain, as happens near an instability. That was in r²SCAN at the hybrid's lattice, where the cells are first relaxed, so none was run in the hybrid."}]}